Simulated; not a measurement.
{"formula": "KH", "space_group": "Fm-3m", "property": "formation and cohesive energy", "units": {"formation energy": "eV per atom", "cohesive energy": "eV per atom"}, "notes": ["A measured enthalpy of formation is usually for about 298 K, and from the elements in their standard states. It includes zero-point motion and the heat that the compound and its elements take up from 0 K, which a calculated formation energy leaves out.", "The measured volume is a single paper's, mostly at room temperature, and other papers' can differ from it by 1 or 2%.", "The starting structure is a measured one from the Crystallography Open Database, with 2 atoms in the primitive cell.", "A method without structure_from relaxed the crystal itself. Its time sums all of its runs on this crystal, with any search of magnetic orders. A method with structure_from starts from that ground state, whose runs its time leaves out, and so does one with relaxed_again_from, which then relaxes the crystal by its own method. Runs on elements and free atoms, which many crystals share, are mostly left out too. Machines differ, so like runs' times can differ severalfold. K-points are counted before symmetry."], "measured": [{"quantity": "enthalpy of formation", "value": -0.299, "conditions": "at 298 K, from a table of recommended values, taken here to be of the form with space group Fm-3m", "source": "assessed by Wagman et al., NBS Technical Note 270-8, 1981"}, {"quantity": "cohesive energy", "value": 1.89, "conditions": "as an enthalpy, which we made from the first enthalpy of formation above and the elements' measured enthalpies of atomisation at 298 K", "source": "for the elements, Cox et al., CODATA Key Values for Thermodynamics, 1989", "remark": "Vibrations, and the free atoms' spin–orbit coupling, usually put such a value below the cohesive energy that is calculated without them, most of all with light or with heavy elements."}], "calculated": {"learned potentials": [{"method": "MACE-MPA-0 (a learned potential that was trained on PBE), at its own relaxed structure and not DFT's", "program": "UPET 0.3.1; MACE 0.3.16; ASE 3.30", "values": {"formation energy": -0.195}, "minus_measured": {"formation energy": 0.104}, "vCPU_hours": 0.15, "longest_run": "The learned potentials MACE-MPA-0, PET-MAD, PET-OMat and PET-OMATPES, relaxation in each (1 atom): 32 s on 4 vCPUs (AMD EPYC)", "time_is_shared_with": ["PET-MAD", "PET-OMATPES", "PET-OMat"]}, {"method": "PET-MAD (a learned potential that was trained on r²SCAN), at its own relaxed structure and not DFT's", "program": "UPET 0.3.1; MACE 0.3.16; ASE 3.30", "values": {"formation energy": -0.311}, "minus_measured": {"formation energy": -0.012}, "vCPU_hours": 0.15, "longest_run": "The learned potentials MACE-MPA-0, PET-MAD, PET-OMat and PET-OMATPES, relaxation in each (1 atom): 32 s on 4 vCPUs (AMD EPYC)", "time_is_shared_with": ["PET-OMATPES", "PET-OMat", "MACE-MPA-0"]}, {"method": "PET-OMat (a learned potential that was trained on PBE), at its own relaxed structure and not DFT's", "program": "UPET 0.3.1; MACE 0.3.16; ASE 3.30", "values": {"formation energy": -0.197}, "minus_measured": {"formation energy": 0.102}, "vCPU_hours": 0.15, "longest_run": "The learned potentials MACE-MPA-0, PET-MAD, PET-OMat and PET-OMATPES, relaxation in each (1 atom): 32 s on 4 vCPUs (AMD EPYC)", "time_is_shared_with": ["PET-MAD", "PET-OMATPES", "MACE-MPA-0"]}, {"method": "PET-OMATPES (a learned potential that was trained on r²SCAN), at its own relaxed structure and not DFT's", "program": "UPET 0.3.1; MACE 0.3.16; ASE 3.30", "values": {"formation energy": -0.339}, "minus_measured": {"formation energy": -0.04}, "vCPU_hours": 0.15, "longest_run": "The learned potentials MACE-MPA-0, PET-MAD, PET-OMat and PET-OMATPES, relaxation in each (1 atom): 32 s on 4 vCPUs (AMD EPYC)", "time_is_shared_with": ["PET-MAD", "PET-OMat", "MACE-MPA-0"]}], "the local density approximation": [{"method": "LDA", "program": "our DFT code", "notes": ["Its PAW files were made for PBE, and in tests two programs' LDA formation energies typically differed by 0.01 eV per atom, and by 0.02 in oxides."], "values": {"formation energy": -0.316}, "minus_measured": {"formation energy": -0.017}, "volume_above_measured_percent": -11.6, "vCPU_hours": 0.019, "longest_run": "Our DFT code, LDA single point with band energies (2 atoms, 6×6×6 k-mesh, bands at 13 k-points): 4 s on 4 vCPUs (Intel Xeon)"}], "GGAs": [{"method": "AM05", "program": "VASP 6.6.1", "notes": ["H₂ and N₂ may have been run in smaller boxes in this functional, which moves their energies by about 4 and 3 meV per atom."], "values": {"formation energy": -0.167}, "minus_measured": {"formation energy": 0.132}, "volume_above_measured_percent": -0.8}, {"method": "BLYP", "program": "our DFT code", "values": {"formation energy": -0.271}, "minus_measured": {"formation energy": 0.028}, "volume_above_measured_percent": 2.6, "vCPU_hours": 0.019, "longest_run": "Our DFT code, BLYP single point with band energies (2 atoms, 6×6×6 k-mesh, bands at 53 k-points): 5 s on 4 vCPUs (Intel Xeon)"}, {"method": "PBE", "program": "VASP 6.6.1", "values": {"formation energy": -0.203}, "minus_measured": {"formation energy": 0.096}, "volume_above_measured_percent": -0.3}, {"method": "PBE", "program": "our DFT code", "values": {"formation energy": -0.201}, "minus_measured": {"formation energy": 0.098}, "volume_above_measured_percent": -0.1, "vCPU_hours": 0.018, "longest_run": "Our DFT code, PBE single point with band energies (2 atoms, 6×6×6 k-mesh, bands at 53 k-points): 4 s on 4 vCPUs (Intel Xeon)"}, {"method": "PBEsol", "program": "our DFT code", "values": {"formation energy": -0.222}, "minus_measured": {"formation energy": 0.077}, "volume_above_measured_percent": -4.9, "vCPU_hours": 0.017, "longest_run": "Our DFT code, PBEsol single point (2 atoms, 6×6×6 k-mesh, spin-polarised): 3 s on 4 vCPUs (AMD EPYC)"}, {"method": "PBEsol", "program": "VASP 6.6.1", "values": {"formation energy": -0.224}, "minus_measured": {"formation energy": 0.075}, "volume_above_measured_percent": -5.1}, {"method": "revPBE", "program": "our DFT code", "values": {"formation energy": -0.152}, "minus_measured": {"formation energy": 0.147}, "volume_above_measured_percent": 6.6, "vCPU_hours": 0.017, "longest_run": "Our DFT code, revPBE single point (2 atoms, 6×6×6 k-mesh, spin-polarised): 4 s on 4 vCPUs (Intel Xeon)"}, {"method": "RPBE", "program": "our DFT code", "values": {"formation energy": -0.152}, "minus_measured": {"formation energy": 0.147}, "volume_above_measured_percent": 8.1, "vCPU_hours": 0.014, "longest_run": "Our DFT code, RPBE single point (2 atoms, 6×6×6 k-mesh, spin-polarised): 3 s on 4 vCPUs (AMD EPYC)"}], "GGAs with dispersion forces": [{"method": "BEEF-vdW", "program": "VASP 6.6.1", "values": {"formation energy": -0.255}, "minus_measured": {"formation energy": 0.044}, "volume_above_measured_percent": 3.0}, {"method": "optB86b-vdW", "program": "VASP 6.6.1", "values": {"formation energy": -0.3}, "minus_measured": {"formation energy": -0.001}, "volume_above_measured_percent": -4.3}, {"method": "optB88-vdW", "program": "VASP 6.6.1", "values": {"formation energy": -0.34}, "minus_measured": {"formation energy": -0.041}, "volume_above_measured_percent": -5.1}, {"method": "PBE+D3", "program": "our DFT code", "values": {"formation energy": -0.269}, "minus_measured": {"formation energy": 0.03}, "volume_above_measured_percent": -5.9, "vCPU_hours": 0.022, "longest_run": "Our DFT code, PBE+D3 single point with band energies (2 atoms, 6×6×6 k-mesh, bands at 68 k-points): 4 s on 4 vCPUs (Intel Xeon)"}, {"method": "rev-vdW-DF2", "program": "VASP 6.6.1", "values": {"formation energy": -0.282}, "minus_measured": {"formation energy": 0.017}, "volume_above_measured_percent": -3.7}, {"method": "revPBE+D3", "program": "our DFT code", "values": {"formation energy": -0.276}, "minus_measured": {"formation energy": 0.023}, "volume_above_measured_percent": -4.5, "vCPU_hours": 0.02, "longest_run": "Our DFT code, revPBE+D3 single point (2 atoms, 6×6×6 k-mesh, spin-polarised): 4 s on 4 vCPUs (Intel Xeon)"}, {"method": "rVV10", "program": "VASP 6.6.1", "values": {"formation energy": -0.298}, "minus_measured": {"formation energy": 0.001}, "volume_above_measured_percent": -5.8}, {"method": "vdW-DF-cx", "program": "VASP 6.6.1", "values": {"formation energy": -0.269}, "minus_measured": {"formation energy": 0.03}, "volume_above_measured_percent": -2.2}, {"method": "vdW-DF2", "program": "VASP 6.6.1", "values": {"formation energy": -0.384}, "minus_measured": {"formation energy": -0.085}, "volume_above_measured_percent": -2.0}, {"method": "vdW-DF3-opt2", "program": "VASP 6.6.1", "values": {"formation energy": -0.294}, "minus_measured": {"formation energy": 0.005}, "volume_above_measured_percent": -5.2}, {"method": "BEEF-vdW, with its ensemble's spread", "program": "VASP 6.6.1", "relaxed_again_from": "r²SCAN", "uncertainty_of_the_calculation": {"formation energy": 0.12}, "values": {"formation energy": -0.255}, "minus_measured": {"formation energy": 0.044}}], "meta-GGAs": [{"method": "LAK", "program": "VASP 6.6.1", "values": {"formation energy": -0.338}, "minus_measured": {"formation energy": -0.039}, "volume_above_measured_percent": -4.9}, {"method": "MS2", "program": "VASP 6.6.1", "values": {"formation energy": -0.296}, "minus_measured": {"formation energy": 0.003}, "volume_above_measured_percent": -2.5}, {"method": "revTPSS", "program": "VASP 6.6.1", "notes": ["In our tests this functional took one or more elements, which it isn't run on, to energies that seem too low by over 0.1 eV per atom. A compound could do the same."], "values": {"formation energy": -0.263}, "minus_measured": {"formation energy": 0.036}, "volume_above_measured_percent": -1.9}, {"method": "r²SCAN", "program": "our DFT code", "values": {"formation energy": -0.292, "cohesive energy": 1.88}, "minus_measured": {"formation energy": 0.007, "cohesive energy": -0.01}, "volume_above_measured_percent": -2.2, "vCPU_hours": 0.019, "longest_run": "Our DFT code, r²SCAN relaxation (2 atoms, 6×6×6 k-mesh, 4 steps): 4 s on 4 vCPUs (AMD EPYC)"}, {"method": "r²SCAN", "program": "VASP 6.6.1", "values": {"formation energy": -0.295, "cohesive energy": 1.89}, "minus_measured": {"formation energy": 0.004, "cohesive energy": 0.0}, "volume_above_measured_percent": -2.4}, {"method": "r²SCAN", "program": "ABINIT 10.8.3", "values": {"formation energy": -0.291}, "minus_measured": {"formation energy": 0.008}, "volume_above_measured_percent": -1.9}, {"method": "r²SCAN+D3", "program": "our DFT code", "values": {"formation energy": -0.326}, "minus_measured": {"formation energy": -0.027}, "volume_above_measured_percent": -5.1, "vCPU_hours": 0.022, "longest_run": "Our DFT code, r²SCAN+D3 single point with band energies (2 atoms, 6×6×6 k-mesh, bands at 22 k-points): 5 s on 4 vCPUs (Intel Xeon)"}, {"method": "r²SCAN+D4", "program": "our DFT code", "values": {"formation energy": -0.319}, "minus_measured": {"formation energy": -0.02}, "volume_above_measured_percent": -3.7, "vCPU_hours": 0.022, "longest_run": "Our DFT code, r²SCAN+D4 single point with band energies (2 atoms, 6×6×6 k-mesh, bands at 68 k-points): 5 s on 4 vCPUs (Intel Xeon)"}, {"method": "r²SCAN+rVV10", "program": "our DFT code", "values": {"formation energy": -0.309, "cohesive energy": 1.94}, "minus_measured": {"formation energy": -0.01, "cohesive energy": 0.05}, "volume_above_measured_percent": -4.2, "vCPU_hours": 0.021, "longest_run": "Our DFT code, r²SCAN+rVV10 single point (2 atoms, 6×6×6 k-mesh, spin-polarised): 5 s on 4 vCPUs (Intel Xeon)"}, {"method": "SCAN", "program": "VASP 6.6.1", "values": {"formation energy": -0.304}, "minus_measured": {"formation energy": -0.005}, "volume_above_measured_percent": -3.9}], "hybrid functionals": [{"method": "B3LYP", "program": "our DFT code", "values": {"formation energy": -0.313}, "minus_measured": {"formation energy": -0.014}, "volume_above_measured_percent": 0.4, "vCPU_hours": 0.061, "longest_run": "Our DFT code, B3LYP relaxation (2 atoms, 4×4×4 k-mesh, 4 steps): 5 s on 16 vCPUs (Intel Xeon)"}, {"method": "HSE06", "program": "our DFT code", "values": {"formation energy": -0.223}, "minus_measured": {"formation energy": 0.076}, "volume_above_measured_percent": -1.3, "vCPU_hours": 0.057, "longest_run": "Our DFT code, r²SCAN relaxation (2 atoms, 6×6×6 k-mesh, 4 steps): 4 s on 4 vCPUs (AMD EPYC)"}, {"method": "HSE06", "program": "VASP 6.6.1", "values": {"formation energy": -0.227}, "minus_measured": {"formation energy": 0.072}, "volume_above_measured_percent": -1.5}, {"method": "HSE06+D3", "program": "our DFT code", "values": {"formation energy": -0.314}, "minus_measured": {"formation energy": -0.015}, "volume_above_measured_percent": -9.5, "vCPU_hours": 0.073, "longest_run": "Our DFT code, HSE06 single point with band energies (2 atoms, 5×5×5 k-mesh, bands at 1 k-point): 7 s on 16 vCPUs (AMD EPYC)"}, {"method": "HSEsol", "program": "our DFT code", "values": {"formation energy": -0.248}, "minus_measured": {"formation energy": 0.051}, "volume_above_measured_percent": -5.0, "vCPU_hours": 0.11, "longest_run": "Our DFT code, HSEsol single point with band energies (2 atoms, 5×5×5 k-mesh, bands at 1 k-point): 13 s on 16 vCPUs (AMD EPYC)"}, {"method": "PBE0", "program": "our DFT code", "values": {"formation energy": -0.237}, "minus_measured": {"formation energy": 0.062}, "volume_above_measured_percent": -1.4, "vCPU_hours": 0.071, "longest_run": "Our DFT code, PBE0 single point with band energies (2 atoms, 5×5×5 k-mesh, bands at 1 k-point): 6 s on 16 vCPUs (AMD EPYC)"}, {"method": "r²SCAN0", "program": "our DFT code", "values": {"formation energy": -0.298}, "minus_measured": {"formation energy": 0.001}, "volume_above_measured_percent": -2.7, "vCPU_hours": 0.072, "longest_run": "Our DFT code, r²SCAN0 single point with band energies (2 atoms, 5×5×5 k-mesh, bands at 1 k-point): 7 s on 16 vCPUs (AMD EPYC)"}, {"method": "r²SCANh", "program": "our DFT code", "values": {"formation energy": -0.294}, "minus_measured": {"formation energy": 0.005}, "volume_above_measured_percent": -2.2, "vCPU_hours": 0.059, "longest_run": "Our DFT code, r²SCANh single point with band energies (2 atoms, 5×5×5 k-mesh, bands at 1 k-point): 5 s on 16 vCPUs (AMD EPYC)"}], "the RPA": [{"method": "RPA", "program": "VASP 6.6.1", "structure_from": "r²SCAN", "uncertainty_of_the_calculation": {"formation energy": 0.03}, "notes": ["The RPA's orbitals, r²SCAN's and not PBEsol's, were chosen here partly because they matched measured energies and volumes slightly better, in tests that may have included this crystal."], "values": {"formation energy": -0.3}, "minus_measured": {"formation energy": 0.0}}], "quantum Monte Carlo and coupled clusters": [{"method": "AFQMC", "program": "Our DFT code; VASP 6.6.1", "structure_from": "r²SCAN", "uncertainty_of_the_calculation": {"cohesive energy": 0.06}, "notes": ["Our DFT code calculated the energy by auxiliary-field quantum Monte Carlo (AFQMC) for the structure that r²SCAN relaxed, in a supercell of 8 atoms at one k-point, with a basis made from PBEsol's orbitals. VASP carried it to the infinite crystal by the random-phase approximation (RPA) on Hartree–Fock orbitals."], "values": {"cohesive energy": 1.88}, "minus_measured": {"cohesive energy": -0.01}}, {"method": "diffusion Monte Carlo", "program": "QMCPACK 4.4.0; Quantum ESPRESSO 7.5", "structure_from": "r²SCAN", "uncertainty_of_the_calculation": {"cohesive energy": 0.07}, "values": {"cohesive energy": 1.91}, "minus_measured": {"cohesive energy": 0.02}}]}, "without_a_value": [{"methods": ["r²SCAN-L in VASP"], "why": "Our set-up doesn't run it."}, {"methods": ["OFR2 in VASP"], "why": "Our set-up doesn't run it."}]}